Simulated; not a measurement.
{"formula": "Ni2MnSn", "space_group": "Fm-3m", "property": "formation and cohesive energy", "units": {"formation energy": "eV per atom", "cohesive energy": "eV per atom"}, "notes": ["A measured enthalpy of formation is usually for about 298 K, and from the elements in their standard states. It includes zero-point motion and the heat that the compound and its elements take up from 0 K, which a calculated formation energy leaves out.", "The measured volume is a single paper's, mostly at room temperature, and other papers' can differ from it by 1 or 2%.", "The starting structure is a measured one from the Crystallography Open Database, with 4 atoms in the primitive cell.", "Each ground state has the lowest of a few collinear magnetic orders, which needn't be the real crystal's.", "A method without structure_from relaxed the crystal itself. Its time sums all of its runs on this crystal, with any search of magnetic orders. A method with structure_from starts from that ground state, whose runs its time leaves out, and so does one with relaxed_again_from, which then relaxes the crystal by its own method. Runs on elements and free atoms, which many crystals share, are mostly left out too. Machines differ, so like runs' times can differ severalfold. K-points are counted before symmetry."], "notes_on_several_methods": [{"methods": ["r²SCAN", "r²SCAN+D3", "r²SCAN+D4", "r²SCAN, corrected for spin–orbit coupling"], "note": "Grey tin, the reference for Sn, really lies about 0.02 eV per atom below white tin, the metal (Mehl et al., arXiv:2010.07168), and r²SCAN makes that 0.13. So a metal's formation energy can be about 0.1 eV too high for each Sn atom, as our fit to measured intermetallics also finds, with a wide scatter. That changes its energy above competing phases only as far as elemental Sn is one of those competing phases."}, {"methods": ["B3LYP", "HSE06", "HSE06+D3", "HSEsol", "PBE0", "r²SCAN0", "r²SCANh", "HSE06, corrected for spin–orbit coupling"], "note": "Elemental Ni's magnetic order and energy are in doubt, since its d orbitals have several states. In our tests in HSE06, a ferromagnet of lower symmetry lay 0.05 eV per atom below the cubic one that was compared."}], "measured": [{"quantity": "enthalpy of formation", "value": -0.308, "conditions": "give or take 0.03, by high-temperature direct reaction calorimetry, taken here to be of the form with space group Fm-3m", "source": "Yin et al., Journal of Alloys and Compounds, 2015"}, {"quantity": "cohesive energy", "value": 4.05, "conditions": "as an enthalpy, which we made from the first enthalpy of formation above and the elements' measured enthalpies of atomisation at 298 K", "source": "for the elements, McBride et al., NASA Glenn Coefficients for Calculating Thermodynamic Properties of Individual Species, 2002; Cox et al., CODATA Key Values for Thermodynamics, 1989", "remark": "Vibrations, and the free atoms' spin–orbit coupling, usually put such a value below the cohesive energy that is calculated without them, most of all with light or with heavy elements."}], "calculated": {"learned potentials": [{"method": "MACE-MPA-0 (a learned potential that was trained on PBE), at its own relaxed structure and not DFT's", "program": "UPET 0.3.1; MACE 0.3.16; ASE 3.30", "values": {"formation energy": -0.174}, "minus_measured": {"formation energy": 0.134}, "vCPU_hours": 0.67, "longest_run": "The learned potentials MACE-MPA-0, PET-MAD, PET-OMat and PET-OMATPES, relaxation in each (56 atoms): 50 s on 4 vCPUs (AMD EPYC)", "time_is_shared_with": ["PET-OMATPES", "PET-OMat"]}, {"method": "PET-OMat (a learned potential that was trained on PBE), at its own relaxed structure and not DFT's", "program": "UPET 0.3.1; MACE 0.3.16; ASE 3.30", "values": {"formation energy": -0.177}, "minus_measured": {"formation energy": 0.131}, "vCPU_hours": 0.67, "longest_run": "The learned potentials MACE-MPA-0, PET-MAD, PET-OMat and PET-OMATPES, relaxation in each (56 atoms): 50 s on 4 vCPUs (AMD EPYC)", "time_is_shared_with": ["PET-OMATPES", "MACE-MPA-0"]}, {"method": "PET-OMATPES (a learned potential that was trained on r²SCAN), at its own relaxed structure and not DFT's", "program": "UPET 0.3.1; MACE 0.3.16; ASE 3.30", "notes": ["In our tests against r²SCAN, PET-OMATPES's formation energies were typically 0.05 eV too low for each Mn (with a scatter of 0.07)."], "values": {"formation energy": -0.278}, "minus_measured": {"formation energy": 0.03}, "vCPU_hours": 0.67, "longest_run": "The learned potentials MACE-MPA-0, PET-MAD, PET-OMat and PET-OMATPES, relaxation in each (56 atoms): 50 s on 4 vCPUs (AMD EPYC)", "time_is_shared_with": ["PET-OMat", "MACE-MPA-0"]}], "the local density approximation": [{"method": "LDA", "program": "our DFT code", "notes": ["Its PAW files were made for PBE, and in tests two programs' LDA formation energies typically differed by 0.01 eV per atom, and by 0.02 in oxides."], "values": {"formation energy": -0.075}, "minus_measured": {"formation energy": 0.233}, "volume_above_measured_percent": -8.4, "magnetic_order": "ferromagnetic", "vCPU_hours": 0.098, "longest_run": "Our DFT code, LDA single point (16 atoms, 216 k-points, spin-polarised, light settings): 12 s on 4 vCPUs (AMD EPYC)"}], "GGAs": [{"method": "AM05", "program": "VASP 6.6.1", "values": {"formation energy": -0.172}, "minus_measured": {"formation energy": 0.136}, "volume_above_measured_percent": -5.1, "magnetic_order": "ferromagnetic", "notes_on_the_results": {"notes": ["Its formation energy is from ferromagnetic fcc Ni (space group Fm-3m), fcc Mn (space group Fm-3m, not its usual form) and grey Sn (space group Fd-3m)."]}}, {"method": "BLYP", "program": "our DFT code", "values": {"formation energy": -0.029}, "minus_measured": {"formation energy": 0.279}, "volume_above_measured_percent": 5.2, "magnetic_order": "ferromagnetic", "vCPU_hours": 0.11, "longest_run": "Our DFT code, BLYP single point (16 atoms, 128 k-points, spin-polarised, light settings): 10 s on 4 vCPUs (AMD EPYC)"}, {"method": "PBE", "program": "VASP 6.6.1", "values": {"formation energy": -0.15}, "minus_measured": {"formation energy": 0.158}, "volume_above_measured_percent": 0.0, "magnetic_order": "ferromagnetic"}, {"method": "PBE", "program": "our DFT code", "values": {"formation energy": -0.148}, "minus_measured": {"formation energy": 0.16}, "volume_above_measured_percent": -0.1, "magnetic_order": "ferromagnetic", "vCPU_hours": 0.12, "longest_run": "Our DFT code, PBE relaxation (8 atoms, 392 k-points, spin-polarised, 5 steps): 11 s on 16 vCPUs (Intel Xeon)"}, {"method": "PBEsol", "program": "our DFT code", "values": {"formation energy": -0.138}, "minus_measured": {"formation energy": 0.17}, "volume_above_measured_percent": -4.8, "magnetic_order": "ferromagnetic", "vCPU_hours": 0.1, "longest_run": "Our DFT code, PBEsol single point (16 atoms, 216 k-points, spin-polarised, light settings): 12 s on 4 vCPUs (AMD EPYC)", "notes_on_the_results": {"notes": ["Its formation energy is from ferromagnetic fcc Ni (space group Fm-3m), α-Mn (space group I-43m, taken as ferrimagnetic, unlike the real metal) and white Sn (space group I4_1/amd; PBEsol puts this form 26 meV per atom lower than grey Sn)."]}}, {"method": "PBEsol", "program": "VASP 6.6.1", "values": {"formation energy": -0.138}, "minus_measured": {"formation energy": 0.17}, "volume_above_measured_percent": -4.7, "magnetic_order": "ferromagnetic", "notes_on_the_results": {"notes": ["Its formation energy is from ferromagnetic fcc Ni (space group Fm-3m), α-Mn (space group I-43m, taken as ferrimagnetic, unlike the real metal) and white Sn (space group I4_1/amd; PBEsol puts this form 30 meV per atom lower than grey Sn)."]}}, {"method": "revPBE", "program": "our DFT code", "values": {"formation energy": -0.166}, "minus_measured": {"formation energy": 0.142}, "volume_above_measured_percent": 2.2, "magnetic_order": "ferromagnetic", "vCPU_hours": 0.11, "longest_run": "Our DFT code, revPBE single point (8 atoms, 864 k-points, spin-polarised): 13 s on 4 vCPUs (AMD EPYC)"}, {"method": "RPBE", "program": "our DFT code", "values": {"formation energy": -0.172}, "minus_measured": {"formation energy": 0.136}, "volume_above_measured_percent": 3.1, "magnetic_order": "ferromagnetic", "vCPU_hours": 0.1, "longest_run": "Our DFT code, RPBE single point (16 atoms, 128 k-points, spin-polarised, light settings): 10 s on 4 vCPUs (AMD EPYC)"}], "GGAs with dispersion forces": [{"method": "BEEF-vdW", "program": "VASP 6.6.1", "values": {"formation energy": -0.202}, "minus_measured": {"formation energy": 0.106}, "volume_above_measured_percent": 2.1, "magnetic_order": "ferromagnetic"}, {"method": "optB86b-vdW", "program": "VASP 6.6.1", "values": {"formation energy": -0.165}, "minus_measured": {"formation energy": 0.143}, "volume_above_measured_percent": -2.6, "magnetic_order": "ferromagnetic", "notes_on_the_results": {"notes": ["Its formation energy is from ferromagnetic fcc Ni (space group Fm-3m), antiferromagnetic γ-Mn (space group I4/mmm, not its usual form) and white Sn (space group I4_1/amd; optB86b-vdW puts this form 23 meV per atom lower than grey Sn)."]}}, {"method": "optB88-vdW", "program": "VASP 6.6.1", "values": {"formation energy": -0.137}, "minus_measured": {"formation energy": 0.171}, "volume_above_measured_percent": -0.6, "magnetic_order": "ferromagnetic"}, {"method": "PBE+D3", "program": "our DFT code", "values": {"formation energy": -0.188}, "minus_measured": {"formation energy": 0.12}, "volume_above_measured_percent": -3.4, "magnetic_order": "ferromagnetic", "vCPU_hours": 0.11, "longest_run": "Our DFT code, PBE+D3 single point (16 atoms, 216 k-points, spin-polarised, light settings): 13 s on 4 vCPUs (AMD EPYC)", "notes_on_the_results": {"notes": ["Its formation energy is from ferromagnetic fcc Ni (space group Fm-3m), antiferromagnetic γ-Mn (space group I4/mmm, not its usual form) and white Sn (space group I4_1/amd; PBE+D3 puts this form 49 meV per atom lower than grey Sn)."]}}, {"method": "rev-vdW-DF2", "program": "VASP 6.6.1", "values": {"formation energy": -0.159}, "minus_measured": {"formation energy": 0.149}, "volume_above_measured_percent": -2.2, "magnetic_order": "ferromagnetic"}, {"method": "revPBE+D3", "program": "our DFT code", "caution": "Some of these results are doubtful; see the notes after them.", "values": {"formation energy": -0.216}, "minus_measured": {"formation energy": 0.092}, "volume_above_measured_percent": -4.3, "magnetic_order": "ferromagnetic", "vCPU_hours": 0.12, "longest_run": "Our DFT code, revPBE+D3 single point (16 atoms, 216 k-points, spin-polarised, light settings): 14 s on 4 vCPUs (AMD EPYC)", "notes_on_the_results": {"notes": ["Its formation energy is from ferromagnetic fcc Ni (space group Fm-3m), antiferromagnetic γ-Mn (space group I4/mmm, not its usual form) and white Sn (space group I4_1/amd; revPBE+D3 puts this form 96 meV per atom lower than grey Sn).", "D3's coefficients change steeply with this crystal's size, which may have given it a false cell, energy, modulus or magnetic order."]}}, {"method": "rVV10", "program": "VASP 6.6.1", "values": {"formation energy": -0.095}, "minus_measured": {"formation energy": 0.213}, "volume_above_measured_percent": 1.1, "magnetic_order": "ferromagnetic"}, {"method": "vdW-DF-cx", "program": "VASP 6.6.1", "values": {"formation energy": -0.172}, "minus_measured": {"formation energy": 0.136}, "volume_above_measured_percent": -3.9, "magnetic_order": "ferromagnetic", "notes_on_the_results": {"notes": ["Its formation energy is from ferromagnetic fcc Ni (space group Fm-3m), antiferromagnetic fcc Mn (space group Fm-3m, not its usual form) and white Sn (space group I4_1/amd; vdW-DF-cx puts this form 56 meV per atom lower than grey Sn)."]}}, {"method": "vdW-DF2", "program": "VASP 6.6.1", "values": {"formation energy": -0.017}, "minus_measured": {"formation energy": 0.291}, "volume_above_measured_percent": 8.2, "magnetic_order": "ferromagnetic"}, {"method": "vdW-DF3-opt2", "program": "VASP 6.6.1", "values": {"formation energy": -0.154}, "minus_measured": {"formation energy": 0.154}, "volume_above_measured_percent": -2.6, "magnetic_order": "ferromagnetic", "notes_on_the_results": {"notes": ["Its formation energy is from ferromagnetic fcc Ni (space group Fm-3m), antiferromagnetic fcc Mn (space group Fm-3m, not its usual form) and white Sn (space group I4_1/amd; vdW-DF3-opt2 puts this form 13 meV per atom lower than grey Sn)."]}}, {"method": "BEEF-vdW, with its ensemble's spread", "program": "VASP 6.6.1", "relaxed_again_from": "r²SCAN", "magnetic_order_of_its_ground_state": "ferromagnetic", "uncertainty_of_the_calculation": {"formation energy": 0.14}, "values": {"formation energy": -0.202}, "minus_measured": {"formation energy": 0.106}}], "meta-GGAs": [{"method": "LAK", "program": "VASP 6.6.1", "values": {"formation energy": -0.133}, "minus_measured": {"formation energy": 0.175}, "volume_above_measured_percent": 3.8, "magnetic_order": "ferromagnetic"}, {"method": "MS2", "program": "VASP 6.6.1", "notes": ["In our tests on magnetic metals, MS2's runs in VASP on one structure settled in states up to 0.17 eV per atom apart."], "values": {"formation energy": -0.272}, "minus_measured": {"formation energy": 0.036}, "volume_above_measured_percent": -4.4, "magnetic_order": "antiferromagnetic", "notes_on_the_results": {"notes": ["Its formation energy is from ferromagnetic fcc Ni (space group Fm-3m), antiferromagnetic distorted δ-Mn (space group I4/mmm, not its usual form) and white Sn (space group I4_1/amd; MS2 puts this form 101 meV per atom lower than grey Sn)."]}}, {"method": "OFR2", "program": "VASP 6.6.1", "notes": ["In our tests this functional took one or more elements, which it isn't run on, to energies that seem too low by over 0.1 eV per atom. A compound could do the same."], "values": {"formation energy": -0.174}, "minus_measured": {"formation energy": 0.134}, "volume_above_measured_percent": -4.0, "magnetic_order": "ferromagnetic"}, {"method": "r²SCAN", "program": "our DFT code", "values": {"formation energy": -0.241, "cohesive energy": 4.19}, "minus_measured": {"formation energy": 0.067, "cohesive energy": 0.14}, "volume_above_measured_percent": -2.0, "magnetic_order": "ferromagnetic", "vCPU_hours": 0.27, "longest_run": "Our DFT code, r²SCAN relaxation (4 atoms, 16×16×16 k-mesh, spin-polarised, 4 steps): 15 s on 16 vCPUs (Intel Xeon)"}, {"method": "r²SCAN", "program": "VASP 6.6.1", "values": {"formation energy": -0.234, "cohesive energy": 4.16}, "minus_measured": {"formation energy": 0.074, "cohesive energy": 0.11}, "volume_above_measured_percent": -1.9, "magnetic_order": "ferromagnetic"}, {"method": "r²SCAN", "program": "ABINIT 10.8.3", "values": {"formation energy": -0.239}, "minus_measured": {"formation energy": 0.069}, "volume_above_measured_percent": -1.6, "magnetic_order": "ferromagnetic"}, {"method": "r²SCAN+D3", "program": "our DFT code", "values": {"formation energy": -0.267}, "minus_measured": {"formation energy": 0.041}, "volume_above_measured_percent": -3.4, "magnetic_order": "ferromagnetic", "vCPU_hours": 0.23, "longest_run": "Our DFT code, r²SCAN+D3 single point (16 atoms, 216 k-points, spin-polarised, light settings): 17 s on 4 vCPUs (AMD EPYC)"}, {"method": "r²SCAN+D4", "program": "our DFT code", "values": {"formation energy": -0.261}, "minus_measured": {"formation energy": 0.047}, "volume_above_measured_percent": -2.8, "magnetic_order": "ferromagnetic", "vCPU_hours": 0.19, "longest_run": "Our DFT code, r²SCAN+D4 single point (16 atoms, 216 k-points, spin-polarised, light settings): 15 s on 4 vCPUs (AMD EPYC)"}, {"method": "r²SCAN+rVV10", "program": "our DFT code", "values": {"formation energy": -0.267, "cohesive energy": 4.45}, "minus_measured": {"formation energy": 0.041, "cohesive energy": 0.4}, "volume_above_measured_percent": -3.2, "magnetic_order": "ferromagnetic", "vCPU_hours": 0.23, "longest_run": "Our DFT code, r²SCAN+rVV10 single point (16 atoms, 256 k-points, spin-polarised, light settings): 10 s on 16 vCPUs (AMD EPYC)", "notes_on_the_results": {"notes": ["Its formation energy is from ferromagnetic fcc Ni (space group Fm-3m), antiferromagnetic δ-Mn (space group Im-3m, lower in r²SCAN+rVV10 than its usual form) and grey Sn (space group Fd-3m)."]}}, {"method": "r²SCAN+rVV10, corrected for spin–orbit coupling", "program": "our DFT code", "structure_from": "r²SCAN+rVV10", "spin_orbit_shift_from": {"formation energy": "r²SCAN+rVV10+SOC in our DFT code", "cohesive energy": "r²SCAN+rVV10+SOC in our DFT code"}, "values": {"formation energy": -0.264}, "minus_measured": {"formation energy": 0.044}, "vCPU_hours": 0.24, "longest_run": "Our DFT code, r²SCAN+rVV10+SOC single point with density of states (4 atoms, 14×14×14 k-mesh): 55 s on 16 vCPUs (AMD EPYC)", "notes_on_the_results": {"notes": ["Its formation energy is from ferromagnetic fcc Ni (space group Fm-3m), antiferromagnetic δ-Mn (space group Im-3m, lower in r²SCAN+rVV10 than its usual form) and grey Sn (space group Fd-3m)."]}}, {"method": "r²SCAN, corrected for spin–orbit coupling", "program": "our DFT code", "structure_from": "r²SCAN", "spin_orbit_shift_from": {"formation energy": "r²SCAN+SOC in our DFT code", "cohesive energy": "r²SCAN+SOC in our DFT code"}, "values": {"formation energy": -0.239}, "minus_measured": {"formation energy": 0.069}, "vCPU_hours": 0.21, "longest_run": "Our DFT code, r²SCAN+SOC single point with density of states (4 atoms, 14×14×14 k-mesh): 48 s on 16 vCPUs (AMD EPYC)"}], "hybrid functionals": [{"method": "B3LYP", "program": "our DFT code", "values": {"formation energy": -0.235}, "minus_measured": {"formation energy": 0.073}, "volume_above_measured_percent": 3.5, "magnetic_order": "ferromagnetic, undecided", "vCPU_hours": 24, "longest_run": "Our DFT code, B3LYP relaxation (8 atoms, 256 k-points, spin-polarised, 15 steps): 78 min on 16 vCPUs (AMD EPYC)"}, {"method": "HSE06", "program": "our DFT code", "values": {"formation energy": -0.328}, "minus_measured": {"formation energy": -0.02}, "volume_above_measured_percent": -0.1, "magnetic_order": "ferromagnetic, undecided", "vCPU_hours": 7.3, "longest_run": "Our DFT code, HSE06 relaxation (8 atoms, 256 k-points, spin-polarised, 6 steps): 13 min on 16 vCPUs (Intel Xeon)", "notes_on_the_results": {"notes": ["Its formation energy is from fcc Ni (space group Fm-3m, antiferromagnetic in the lowest state that our search found in HSE06, unlike the real metal), antiferromagnetic δ-Mn (space group Im-3m, not its usual form) and grey Sn (space group Fd-3m)."]}}, {"method": "HSEsol", "program": "our DFT code", "values": {"formation energy": -0.381}, "minus_measured": {"formation energy": -0.073}, "volume_above_measured_percent": -3.5, "magnetic_order": "ferromagnetic, undecided", "vCPU_hours": 5.7, "longest_run": "Our DFT code, HSEsol relaxation (8 atoms, 256 k-points, spin-polarised, 6 steps): 9.8 min on 16 vCPUs (AMD EPYC)"}, {"method": "PBE0", "program": "our DFT code", "values": {"formation energy": -0.332}, "minus_measured": {"formation energy": -0.024}, "volume_above_measured_percent": -0.4, "magnetic_order": "ferromagnetic, undecided", "vCPU_hours": 7.9, "longest_run": "Our DFT code, PBE0 relaxation (8 atoms, 256 k-points, spin-polarised, 6 steps): 11 min on 16 vCPUs (AMD EPYC)", "notes_on_the_results": {"notes": ["Its formation energy is from fcc Ni (space group Fm-3m, antiferromagnetic in the lowest state that our search found in PBE0, unlike the real metal), antiferromagnetic δ-Mn (space group Im-3m, not its usual form) and grey Sn (space group Fd-3m)."]}}, {"method": "r²SCAN0", "program": "our DFT code", "values": {"formation energy": -0.225}, "minus_measured": {"formation energy": 0.083}, "volume_above_measured_percent": -1.5, "magnetic_order": "ferromagnetic, undecided", "vCPU_hours": 15, "longest_run": "Our DFT code, r²SCAN0 relaxation (8 atoms, 256 k-points, spin-polarised, 9 steps): 28 min on 16 vCPUs (AMD EPYC)", "notes_on_the_results": {"notes": ["Its formation energy is from fcc Ni (space group Fm-3m, antiferromagnetic in the lowest state that our search found in r²SCAN0, unlike the real metal), antiferromagnetic δ-Mn (space group Im-3m, not its usual form) and grey Sn (space group Fd-3m)."]}}, {"method": "r²SCANh", "program": "our DFT code", "values": {"formation energy": -0.275}, "minus_measured": {"formation energy": 0.033}, "volume_above_measured_percent": -1.7, "magnetic_order": "ferromagnetic, undecided", "vCPU_hours": 7.7, "longest_run": "Our DFT code, r²SCANh relaxation (8 atoms, 256 k-points, spin-polarised, 6 steps): 14 min on 16 vCPUs (Intel Xeon)"}, {"method": "HSE06, corrected for spin–orbit coupling", "program": "our DFT code", "structure_from": "HSE06", "spin_orbit_shift_from": {"formation energy": "r²SCAN+SOC in our DFT code"}, "values": {"formation energy": -0.327}, "minus_measured": {"formation energy": -0.019}, "vCPU_hours": 0.63, "longest_run": "Our DFT code, r²SCAN+SOC single point with density of states (4 atoms, 14×14×14 k-mesh): 2.4 min on 16 vCPUs (Intel Xeon)", "notes_on_the_results": {"notes": ["Its formation energy is from fcc Ni (space group Fm-3m, antiferromagnetic in the lowest state that our search found in HSE06, unlike the real metal), antiferromagnetic δ-Mn (space group Im-3m, not its usual form) and grey Sn (space group Fd-3m)."]}}], "the RPA": [{"method": "RPA", "program": "VASP 6.6.1", "structure_from": "r²SCAN", "magnetic_order_of_its_ground_state": "ferromagnetic", "qualified_as": {"formation energy": "from α-Mn and white Sn"}, "uncertainty_of_the_calculation": {"formation energy": 0.04, "cohesive energy": 0.31}, "notes": ["In our two tests on magnetic alloys the RPA was no surer than r²SCAN: both came within 0.02 eV per atom of CoPt's measured formation enthalpy, and bound FePt about 0.1 too strongly.", "The RPA's orbitals, r²SCAN's and not PBEsol's, were chosen here partly because they matched measured energies and volumes slightly better, in tests that may have included this crystal."], "values": {"formation energy": -0.26, "cohesive energy": 3.82}, "minus_measured": {"formation energy": 0.05, "cohesive energy": -0.23}}]}, "without_a_value": [{"methods": ["PBE+U in our DFT code"], "why": "Our set-up doesn't run it: PBE+U's Hubbard U and elements' energies were fitted to oxides, and don't hold in an alloy."}, {"methods": ["SCAN in VASP"], "why": "Our set-up doesn't run it."}, {"methods": ["revTPSS in VASP"], "why": "Our set-up doesn't run it."}, {"methods": ["r²SCAN-L in VASP"], "why": "Our set-up doesn't run it."}, {"methods": ["AFQMC on cohesion, on r²SCAN in our DFT code"], "why": "Our set-up doesn't run it: This set-up of AFQMC has no energy for a free atom of Ni."}, {"methods": ["diffusion Monte Carlo on cohesion, on r²SCAN in our DFT code"], "why": "Our set-up doesn't run it: As it's set up here, diffusion Monte Carlo takes only an insulator without moments, and this crystal isn't one."}], "notes_on_the_results": {"notes_on_several_methods": [{"methods": ["BLYP", "PBE", "revPBE", "RPBE", "BEEF-vdW"], "note": "Its formation energy is from ferromagnetic fcc Ni (space group Fm-3m), α-Mn (space group I-43m, taken as ferrimagnetic, unlike the real metal) and grey Sn (space group Fd-3m)."}, {"methods": ["optB88-vdW", "rev-vdW-DF2", "rVV10", "vdW-DF2", "OFR2"], "note": "Its formation energy is from ferromagnetic fcc Ni (space group Fm-3m), antiferromagnetic γ-Mn (space group I4/mmm, not its usual form) and grey Sn (space group Fd-3m)."}, {"methods": ["LAK", "r²SCAN+D3", "r²SCAN+D4", "B3LYP", "HSEsol", "r²SCANh"], "note": "Its formation energy is from ferromagnetic fcc Ni (space group Fm-3m), antiferromagnetic δ-Mn (space group Im-3m, not its usual form) and grey Sn (space group Fd-3m)."}, {"methods": ["r²SCAN", "r²SCAN, corrected for spin–orbit coupling"], "note": "Its formation energy is from ferromagnetic fcc Ni (space group Fm-3m), antiferromagnetic δ-Mn (space group Im-3m, lower in r²SCAN than its usual form) and grey Sn (space group Fd-3m)."}]}}